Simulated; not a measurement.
{"formula": "Bi2Fe4O9", "space_group": "Pbam", "property": "cell", "units": {"volume": "Å³ per atom", "a": "Å", "b": "Å", "c": "Å"}, "notes": ["The measured volume is a single paper's, mostly at room temperature, and other papers' can differ from it by 1 or 2%.", "A calculated cell leaves out zero-point and thermal expansion, unless its method names them.", "The starting structure is a measured one from the Crystallography Open Database, with 30 atoms in the primitive cell.", "The ground states with a U are in r²SCAN+U (U = 2.5 eV on Fe) and PBE+U (U = 3.5 eV on Fe).", "Each ground state has the lowest of a few collinear magnetic orders, which needn't be the real crystal's.", "A method without structure_from relaxed the crystal itself. Its time sums all of its runs on this crystal, with any search of magnetic orders. A method with structure_from starts from that ground state, whose runs its time leaves out, and so does one with relaxed_again_from, which then relaxes the crystal by its own method. Runs on elements and free atoms, which many crystals share, are mostly left out too. Machines differ, so like runs' times can differ severalfold. K-points are counted before symmetry."], "caution": "Some of these results are doubtful; see the notes after them.", "measured": [{"quantity": "volume", "value": 13.34, "conditions": "at an unlisted temperature", "source": "Niizeki and Wachi, Zeitschrift für Kristallographie 127, 173, 1968; COD 9008148"}, {"quantity": "a", "value": 7.905, "conditions": "at an unlisted temperature", "source": "Niizeki and Wachi, Zeitschrift für Kristallographie 127, 173, 1968; COD 9008148"}, {"quantity": "b", "value": 8.428, "conditions": "at an unlisted temperature", "source": "Niizeki and Wachi, Zeitschrift für Kristallographie 127, 173, 1968; COD 9008148"}, {"quantity": "c", "value": 6.005, "conditions": "at an unlisted temperature", "source": "Niizeki and Wachi, Zeitschrift für Kristallographie 127, 173, 1968; COD 9008148"}], "calculated": {"the local density approximation": [{"method": "LDA", "program": "our DFT code", "notes": ["The ground state's runs didn't search the filling of the open d or f shell, so a state of lower energy, perhaps with a gap, may have been missed."], "values": {"volume": 11.82, "a": 7.523, "b": 8.178, "c": 5.762}, "minus_measured": {"volume": -1.52, "a": -0.382, "b": -0.25, "c": -0.243}, "volume_above_measured_percent": -11.4, "magnetic_order": "antiferromagnetic", "vCPU_hours": 26, "longest_run": "Our DFT code, LDA relaxation (30 atoms, 120 k-points, spin-polarised, 18 steps): 11 min on 16 vCPUs (AMD EPYC)"}], "GGAs": [{"method": "AM05", "program": "VASP 6.6.1", "values": {"volume": 13.35, "a": 7.967, "b": 8.451, "c": 5.947}, "minus_measured": {"volume": 0.01, "a": 0.062, "b": 0.023, "c": -0.058}, "volume_above_measured_percent": 0.1, "magnetic_order": "antiferromagnetic"}, {"method": "BLYP", "program": "our DFT code", "values": {"volume": 14.56, "a": 8.18, "b": 8.692, "c": 6.144}, "minus_measured": {"volume": 1.22, "a": 0.275, "b": 0.264, "c": 0.139}, "volume_above_measured_percent": 9.2, "magnetic_order": "antiferromagnetic", "vCPU_hours": 21, "longest_run": "Our DFT code, BLYP single point with band energies (60 atoms, 60 k-points, bands at 43 k-points, spin-polarised): 3.4 min on 16 vCPUs (Intel Xeon)"}, {"method": "PBE", "program": "VASP 6.6.1", "values": {"volume": 13.97, "a": 8.041, "b": 8.597, "c": 6.062}, "minus_measured": {"volume": 0.63, "a": 0.136, "b": 0.169, "c": 0.057}, "volume_above_measured_percent": 4.7, "magnetic_order": "antiferromagnetic"}, {"method": "PBE", "program": "our DFT code", "values": {"volume": 13.96, "a": 8.045, "b": 8.593, "c": 6.06}, "minus_measured": {"volume": 0.62, "a": 0.14, "b": 0.165, "c": 0.055}, "volume_above_measured_percent": 4.7, "magnetic_order": "antiferromagnetic", "vCPU_hours": 15, "longest_run": "Our DFT code, PBE relaxation (30 atoms, 120 k-points, spin-polarised, 10 steps): 2.3 min on 16 vCPUs (AMD EPYC)"}, {"method": "PBEsol", "program": "our DFT code", "values": {"volume": 13.17, "a": 7.913, "b": 8.429, "c": 5.925}, "minus_measured": {"volume": -0.17, "a": 0.008, "b": 0.001, "c": -0.08}, "volume_above_measured_percent": -1.2, "magnetic_order": "antiferromagnetic", "vCPU_hours": 9.8, "longest_run": "Our DFT code, PBEsol relaxation (60 atoms, 60 k-points, spin-polarised, 9 steps): 3.2 min on 16 vCPUs (AMD EPYC)"}, {"method": "PBEsol", "program": "VASP 6.6.1", "values": {"volume": 13.18, "a": 7.911, "b": 8.434, "c": 5.928}, "minus_measured": {"volume": -0.16, "a": 0.006, "b": 0.006, "c": -0.077}, "volume_above_measured_percent": -1.1, "magnetic_order": "antiferromagnetic"}, {"method": "revPBE", "program": "our DFT code", "values": {"volume": 14.43, "a": 8.158, "b": 8.675, "c": 6.116}, "minus_measured": {"volume": 1.09, "a": 0.253, "b": 0.247, "c": 0.111}, "volume_above_measured_percent": 8.2, "magnetic_order": "antiferromagnetic", "vCPU_hours": 16, "longest_run": "Our DFT code, revPBE relaxation (30 atoms, 96 k-points, spin-polarised, 9 steps): 2.9 min on 16 vCPUs (AMD EPYC)"}, {"method": "RPBE", "program": "our DFT code", "values": {"volume": 14.59, "a": 8.198, "b": 8.703, "c": 6.136}, "minus_measured": {"volume": 1.25, "a": 0.293, "b": 0.275, "c": 0.131}, "volume_above_measured_percent": 9.4, "magnetic_order": "antiferromagnetic", "vCPU_hours": 16, "longest_run": "Our DFT code, RPBE single point with band energies (60 atoms, 54 k-points, bands at 12 k-points, spin-polarised): 2.3 min on 16 vCPUs (Intel Xeon)"}], "GGAs with dispersion forces": [{"method": "BEEF-vdW", "program": "VASP 6.6.1", "values": {"volume": 14.25, "a": 8.098, "b": 8.648, "c": 6.106}, "minus_measured": {"volume": 0.91, "a": 0.193, "b": 0.22, "c": 0.101}, "volume_above_measured_percent": 6.9, "magnetic_order": "antiferromagnetic"}, {"method": "optB86b-vdW", "program": "VASP 6.6.1", "values": {"volume": 13.42, "a": 7.956, "b": 8.484, "c": 5.965}, "minus_measured": {"volume": 0.08, "a": 0.051, "b": 0.056, "c": -0.04}, "volume_above_measured_percent": 0.6, "magnetic_order": "antiferromagnetic"}, {"method": "optB88-vdW", "program": "VASP 6.6.1", "values": {"volume": 13.62, "a": 7.937, "b": 8.542, "c": 6.027}, "minus_measured": {"volume": 0.28, "a": 0.032, "b": 0.114, "c": 0.022}, "volume_above_measured_percent": 2.1, "magnetic_order": "antiferromagnetic"}, {"method": "PBE+D3", "program": "our DFT code", "caution": "Some of these results are doubtful; see the notes after them.", "values": {"volume": 13.53, "a": 7.928, "b": 8.513, "c": 6.014}, "minus_measured": {"volume": 0.19, "a": 0.023, "b": 0.085, "c": 0.009}, "volume_above_measured_percent": 1.4, "magnetic_order": "antiferromagnetic", "vCPU_hours": 25, "longest_run": "Our DFT code, PBE+D3 relaxation (60 atoms, 60 k-points, spin-polarised, 10 steps): 4.9 min on 16 vCPUs (AMD EPYC)"}, {"method": "rev-vdW-DF2", "program": "VASP 6.6.1", "values": {"volume": 13.48, "a": 7.97, "b": 8.491, "c": 5.975}, "minus_measured": {"volume": 0.14, "a": 0.065, "b": 0.063, "c": -0.03}, "volume_above_measured_percent": 1.1, "magnetic_order": "antiferromagnetic"}, {"method": "revPBE+D3", "program": "our DFT code", "caution": "Some of these results are doubtful; see the notes after them.", "values": {"volume": 13.55, "a": 7.935, "b": 8.51, "c": 6.022}, "minus_measured": {"volume": 0.21, "a": 0.03, "b": 0.082, "c": 0.017}, "volume_above_measured_percent": 1.6, "magnetic_order": "antiferromagnetic", "vCPU_hours": 22, "longest_run": "Our DFT code, revPBE+D3 relaxation (60 atoms, 64 k-points, spin-polarised, 10 steps): 5.3 min on 16 vCPUs (Intel Xeon)"}, {"method": "rVV10", "program": "VASP 6.6.1", "values": {"volume": 13.83, "a": 8.013, "b": 8.577, "c": 6.035}, "minus_measured": {"volume": 0.49, "a": 0.108, "b": 0.149, "c": 0.03}, "volume_above_measured_percent": 3.7, "magnetic_order": "antiferromagnetic"}, {"method": "vdW-DF-cx", "program": "VASP 6.6.1", "values": {"volume": 13.24, "a": 7.912, "b": 8.451, "c": 5.942}, "minus_measured": {"volume": -0.1, "a": 0.007, "b": 0.023, "c": -0.063}, "volume_above_measured_percent": -0.7, "magnetic_order": "antiferromagnetic"}, {"method": "vdW-DF2", "program": "VASP 6.6.1", "values": {"volume": 14.68, "a": 8.162, "b": 8.746, "c": 6.168}, "minus_measured": {"volume": 1.34, "a": 0.257, "b": 0.318, "c": 0.163}, "volume_above_measured_percent": 10.0, "magnetic_order": "antiferromagnetic"}, {"method": "vdW-DF3-opt2", "program": "VASP 6.6.1", "values": {"volume": 13.48, "a": 7.903, "b": 8.478, "c": 6.033}, "minus_measured": {"volume": 0.14, "a": -0.002, "b": 0.05, "c": 0.028}, "volume_above_measured_percent": 1.0, "magnetic_order": "antiferromagnetic, undecided"}], "meta-GGAs": [{"method": "LAK", "program": "VASP 6.6.1", "values": {"volume": 14.0, "a": 8.107, "b": 8.548, "c": 6.061}, "minus_measured": {"volume": 0.66, "a": 0.202, "b": 0.12, "c": 0.056}, "volume_above_measured_percent": 5.0, "magnetic_order": "antiferromagnetic"}, {"method": "revTPSS", "program": "VASP 6.6.1", "values": {"volume": 13.53, "a": 7.938, "b": 8.506, "c": 6.01}, "minus_measured": {"volume": 0.19, "a": 0.033, "b": 0.078, "c": 0.005}, "volume_above_measured_percent": 1.4, "magnetic_order": "antiferromagnetic"}, {"method": "r²SCAN", "program": "our DFT code", "values": {"volume": 13.55, "a": 8.012, "b": 8.45, "c": 6.006}, "minus_measured": {"volume": 0.21, "a": 0.107, "b": 0.022, "c": 0.001}, "volume_above_measured_percent": 1.6, "magnetic_order": "antiferromagnetic", "vCPU_hours": 6.8, "H100_GPU_hours": 0.0082, "longest_run": "Our DFT code, r²SCAN single point with band energies (60 atoms, 54 k-points, bands at 40 k-points, spin-polarised): 4.8 min on 16 vCPUs (Intel Xeon)"}, {"method": "r²SCAN", "program": "VASP 6.6.1", "values": {"volume": 13.56, "a": 8.01, "b": 8.455, "c": 6.008}, "minus_measured": {"volume": 0.22, "a": 0.105, "b": 0.027, "c": 0.003}, "volume_above_measured_percent": 1.7, "magnetic_order": "antiferromagnetic"}, {"method": "r²SCAN+D3", "program": "our DFT code", "caution": "Some of these results are doubtful; see the notes after them.", "values": {"volume": 13.38, "a": 7.958, "b": 8.421, "c": 5.988}, "minus_measured": {"volume": 0.04, "a": 0.053, "b": -0.007, "c": -0.017}, "volume_above_measured_percent": 0.3, "magnetic_order": "antiferromagnetic", "vCPU_hours": 7.4, "longest_run": "Our DFT code, r²SCAN+D3 single point with band energies (60 atoms, 75 k-points, bands at 40 k-points, spin-polarised): 2.5 min on 16 vCPUs (AMD EPYC)"}, {"method": "r²SCAN+D4", "program": "our DFT code", "values": {"volume": 13.4, "a": 7.964, "b": 8.424, "c": 5.99}, "minus_measured": {"volume": 0.06, "a": 0.059, "b": -0.004, "c": -0.015}, "volume_above_measured_percent": 0.4, "magnetic_order": "antiferromagnetic", "vCPU_hours": 5.9, "longest_run": "Our DFT code, r²SCAN+D4 single point with band energies (60 atoms, 75 k-points, bands at 40 k-points, spin-polarised): 2.4 min on 16 vCPUs (AMD EPYC)"}, {"method": "r²SCAN+rVV10", "program": "our DFT code", "values": {"volume": 13.33, "a": 7.943, "b": 8.415, "c": 5.985}, "minus_measured": {"volume": -0.01, "a": 0.038, "b": -0.013, "c": -0.02}, "volume_above_measured_percent": 0.0, "magnetic_order": "antiferromagnetic", "vCPU_hours": 8.0, "longest_run": "Our DFT code, r²SCAN+rVV10 single point with band energies (60 atoms, 75 k-points, bands at 40 k-points, spin-polarised): 3.8 min on 16 vCPUs (AMD EPYC)"}], "functionals with a Hubbard U": [{"method": "PBE+U", "program": "our DFT code", "values": {"volume": 14.25, "a": 8.12, "b": 8.609, "c": 6.117}, "minus_measured": {"volume": 0.91, "a": 0.215, "b": 0.181, "c": 0.112}, "volume_above_measured_percent": 6.9, "magnetic_order": "antiferromagnetic", "vCPU_hours": 4.3, "longest_run": "Our DFT code, PBE+U single point with band energies (60 atoms, 54 k-points, bands at 40 k-points, spin-polarised): 4.2 min on 16 vCPUs (Intel Xeon)"}, {"method": "r²SCAN+U", "program": "our DFT code", "values": {"volume": 13.68, "a": 8.036, "b": 8.462, "c": 6.036}, "minus_measured": {"volume": 0.34, "a": 0.131, "b": 0.034, "c": 0.031}, "volume_above_measured_percent": 2.6, "magnetic_order": "antiferromagnetic", "vCPU_hours": 4.9, "longest_run": "Our DFT code, r²SCAN+U single point with band energies (60 atoms, 54 k-points, bands at 40 k-points, spin-polarised): 5.0 min on 16 vCPUs (Intel Xeon)"}], "hybrid functionals": [{"method": "B3LYP", "program": "our DFT code", "values": {"volume": 14.15, "a": 8.149, "b": 8.566, "c": 6.081}, "minus_measured": {"volume": 0.81, "a": 0.244, "b": 0.138, "c": 0.076}, "volume_above_measured_percent": 6.1, "magnetic_order": "antiferromagnetic", "vCPU_hours": 15, "H100_GPU_hours": 0.0082, "longest_run": "Our DFT code, B3LYP single point (60 atoms, 4 k-points, spin-polarised): 4.7 min on 32 vCPUs (AMD EPYC)"}, {"method": "HSE06", "program": "our DFT code", "values": {"volume": 13.68, "a": 8.056, "b": 8.455, "c": 6.024}, "minus_measured": {"volume": 0.34, "a": 0.151, "b": 0.027, "c": 0.019}, "volume_above_measured_percent": 2.6, "magnetic_order": "antiferromagnetic", "vCPU_hours": 12, "H100_GPU_hours": 0.012, "longest_run": "Our DFT code, HSE06 single point (60 atoms, 4 k-points, spin-polarised): 5.2 min on 32 vCPUs (AMD EPYC)"}, {"method": "HSE06+D3", "program": "our DFT code", "caution": "Some of these results are doubtful; see the notes after them.", "values": {"volume": 13.26, "a": 7.934, "b": 8.381, "c": 5.981}, "minus_measured": {"volume": -0.08, "a": 0.029, "b": -0.047, "c": -0.024}, "volume_above_measured_percent": -0.6, "magnetic_order": "antiferromagnetic", "vCPU_hours": 19, "longest_run": "Our DFT code, HSE06+D3 single point (60 atoms, 4 k-points, spin-polarised): 10 min on 32 vCPUs (AMD EPYC)"}, {"method": "HSEsol", "program": "our DFT code", "values": {"volume": 13.24, "a": 7.943, "b": 8.373, "c": 5.97}, "minus_measured": {"volume": -0.1, "a": 0.038, "b": -0.055, "c": -0.035}, "volume_above_measured_percent": -0.7, "magnetic_order": "antiferromagnetic", "vCPU_hours": 39, "H100_GPU_hours": 0.0082, "longest_run": "Our DFT code, HSEsol relaxation (60 atoms, 4 k-points, spin-polarised, 8 steps): 25 min on 32 vCPUs (AMD EPYC)"}, {"method": "PBE0", "program": "our DFT code", "values": {"volume": 13.66, "a": 8.051, "b": 8.453, "c": 6.022}, "minus_measured": {"volume": 0.32, "a": 0.146, "b": 0.025, "c": 0.017}, "volume_above_measured_percent": 2.4, "magnetic_order": "antiferromagnetic", "vCPU_hours": 19, "H100_GPU_hours": 0.0082, "longest_run": "Our DFT code, PBE0 single point (60 atoms, 4 k-points, spin-polarised): 11 min on 32 vCPUs (Intel Xeon)"}, {"method": "r²SCAN0", "program": "our DFT code", "values": {"volume": 13.4, "a": 8.011, "b": 8.382, "c": 5.988}, "minus_measured": {"volume": 0.06, "a": 0.106, "b": -0.046, "c": -0.017}, "volume_above_measured_percent": 0.5, "magnetic_order": "antiferromagnetic", "vCPU_hours": 16, "H100_GPU_hours": 0.0082, "longest_run": "Our DFT code, r²SCAN0 single point (60 atoms, 4 k-points, spin-polarised): 5.3 min on 32 vCPUs (AMD EPYC)"}, {"method": "r²SCANh", "program": "our DFT code", "values": {"volume": 13.5, "a": 8.021, "b": 8.42, "c": 5.997}, "minus_measured": {"volume": 0.16, "a": 0.116, "b": -0.008, "c": -0.008}, "volume_above_measured_percent": 1.2, "magnetic_order": "antiferromagnetic", "vCPU_hours": 14, "H100_GPU_hours": 0.0082, "longest_run": "Our DFT code, r²SCANh single point (60 atoms, 4 k-points, spin-polarised): 5.4 min on 32 vCPUs (AMD EPYC)"}]}, "without_a_value": [{"methods": ["SCAN in VASP"], "why": "Our set-up doesn't run it."}, {"methods": ["r²SCAN in ABINIT"], "why": "It gave no result. Our own script stopped ABINIT's run of band energies, because its log had been silent for 30 minutes. But ABINIT logs only the first k-point of such a run, so it was probably still working. That is listed as an error, though the stop was ours."}, {"methods": ["r²SCAN-L in VASP"], "why": "Our set-up doesn't run it."}, {"methods": ["OFR2 in VASP"], "why": "Our set-up doesn't run it."}], "notes_on_the_results": {"notes_on_several_methods": [{"methods": ["PBE+D3", "revPBE+D3", "r²SCAN+D3", "HSE06+D3"], "note": "D3's coefficients change steeply with this crystal's size, which may have given it a false cell, energy, modulus or magnetic order."}]}}